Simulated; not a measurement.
{"formula": "RuS2", "space_group": "Pa-3", "property": "cell", "units": {"volume": "Å³ per atom", "a": "Å"}, "notes": ["The measured volume is a single paper's, mostly at room temperature, and other papers' can differ from it by 1 or 2%.", "A calculated cell leaves out zero-point and thermal expansion, unless its method names them.", "The starting structure is a measured one from the Crystallography Open Database, with 12 atoms in the primitive cell.", "A method without structure_from relaxed the crystal itself. Its time sums all of its runs on this crystal, with any search of magnetic orders. A method with structure_from starts from that ground state, whose runs its time leaves out, and so does one with relaxed_again_from, which then relaxes the crystal by its own method. Runs on elements and free atoms, which many crystals share, are mostly left out too. Machines differ, so like runs' times can differ severalfold. K-points are counted before symmetry."], "measured": [{"quantity": "volume", "value": 14.72, "conditions": "at an unlisted temperature", "source": "Lutz et al., Acta Crystallographica C, 1990; COD 9016356"}, {"quantity": "a", "value": 5.611, "conditions": "at an unlisted temperature", "source": "Lutz et al., Acta Crystallographica C, 1990; COD 9016356"}], "calculated": {"learned potentials": [{"method": "MACE-MPA-0 (a learned potential that was trained on PBE), at its own relaxed structure and not DFT's", "program": "UPET 0.3.1; MACE 0.3.16; ASE 3.30", "calculation": "a look by learned potentials", "values": {"volume": 15.32}, "minus_measured": {"volume": 0.6}, "vCPU_hours": 0.27, "longest_run": "The learned potentials MACE-MPA-0, PET-MAD, PET-OMat and PET-OMATPES, relaxation in each (32 atoms): 1.9 min on 4 vCPUs (AMD EPYC)", "time_is_shared_with": ["PET-MAD", "PET-OMATPES", "PET-OMat"]}, {"method": "PET-MAD (a learned potential that was trained on r²SCAN), at its own relaxed structure and not DFT's", "program": "UPET 0.3.1; MACE 0.3.16; ASE 3.30", "calculation": "a look by learned potentials", "values": {"volume": 14.99}, "minus_measured": {"volume": 0.27}, "vCPU_hours": 0.27, "longest_run": "The learned potentials MACE-MPA-0, PET-MAD, PET-OMat and PET-OMATPES, relaxation in each (32 atoms): 1.9 min on 4 vCPUs (AMD EPYC)", "time_is_shared_with": ["PET-OMATPES", "PET-OMat", "MACE-MPA-0"]}, {"method": "PET-OMat (a learned potential that was trained on PBE), at its own relaxed structure and not DFT's", "program": "UPET 0.3.1; MACE 0.3.16; ASE 3.30", "calculation": "a look by learned potentials", "values": {"volume": 15.03}, "minus_measured": {"volume": 0.31}, "vCPU_hours": 0.27, "longest_run": "The learned potentials MACE-MPA-0, PET-MAD, PET-OMat and PET-OMATPES, relaxation in each (32 atoms): 1.9 min on 4 vCPUs (AMD EPYC)", "time_is_shared_with": ["PET-MAD", "PET-OMATPES", "MACE-MPA-0"]}, {"method": "PET-OMATPES (a learned potential that was trained on r²SCAN), at its own relaxed structure and not DFT's", "program": "UPET 0.3.1; MACE 0.3.16; ASE 3.30", "calculation": "a look by learned potentials", "values": {"volume": 14.87}, "minus_measured": {"volume": 0.15}, "vCPU_hours": 0.27, "longest_run": "The learned potentials MACE-MPA-0, PET-MAD, PET-OMat and PET-OMATPES, relaxation in each (32 atoms): 1.9 min on 4 vCPUs (AMD EPYC)", "time_is_shared_with": ["PET-MAD", "PET-OMat", "MACE-MPA-0"]}], "the local density approximation": [{"method": "LDA", "program": "our DFT code", "values": {"volume": 14.24, "a": 5.55}, "minus_measured": {"volume": -0.48, "a": -0.061}, "volume_above_measured_percent": -3.2, "vCPU_hours": 0.042, "longest_run": "Our DFT code, LDA relaxation (12 atoms, 108 k-points, 4 steps): 11 s on 4 vCPUs (Intel Xeon)"}], "GGAs": [{"method": "AM05", "program": "VASP 6.6.1", "values": {"volume": 14.41, "a": 5.572}, "minus_measured": {"volume": -0.31, "a": -0.039}, "volume_above_measured_percent": -2.1}, {"method": "BLYP", "program": "our DFT code", "values": {"volume": 16.02, "a": 5.771}, "minus_measured": {"volume": 1.3, "a": 0.16}, "volume_above_measured_percent": 8.8, "vCPU_hours": 0.052, "longest_run": "Our DFT code, BLYP relaxation (12 atoms, 5×5×5 k-mesh, 5 steps): 14 s on 4 vCPUs (Intel Xeon)"}, {"method": "PBE", "program": "VASP 6.6.1", "values": {"volume": 15.03, "a": 5.65}, "minus_measured": {"volume": 0.31, "a": 0.039}, "volume_above_measured_percent": 2.1}, {"method": "PBE", "program": "our DFT code", "values": {"volume": 15.02, "a": 5.649}, "minus_measured": {"volume": 0.3, "a": 0.038}, "volume_above_measured_percent": 2.0, "vCPU_hours": 0.038, "longest_run": "Our DFT code, PBE relaxation (12 atoms, 5×5×5 k-mesh, 4 steps): 10 s on 4 vCPUs (Intel Xeon)"}, {"method": "PBEsol", "program": "our DFT code", "values": {"volume": 14.48, "a": 5.58}, "minus_measured": {"volume": -0.24, "a": -0.031}, "volume_above_measured_percent": -1.6, "vCPU_hours": 0.037, "longest_run": "Our DFT code, PBEsol single point with band energies (12 atoms, 128 k-points, bands at 59 k-points): 10 s on 4 vCPUs (Intel Xeon)"}, {"method": "PBEsol", "program": "VASP 6.6.1", "values": {"volume": 14.5, "a": 5.582}, "minus_measured": {"volume": -0.22, "a": -0.029}, "volume_above_measured_percent": -1.5}, {"method": "revPBE", "program": "our DFT code", "values": {"volume": 15.22, "a": 5.673}, "minus_measured": {"volume": 0.5, "a": 0.062}, "volume_above_measured_percent": 3.4, "vCPU_hours": 0.044, "longest_run": "Our DFT code, revPBE relaxation (12 atoms, 5×5×5 k-mesh, 5 steps): 13 s on 4 vCPUs (Intel Xeon)"}, {"method": "RPBE", "program": "our DFT code", "values": {"volume": 15.3, "a": 5.683}, "minus_measured": {"volume": 0.58, "a": 0.072}, "volume_above_measured_percent": 3.9, "vCPU_hours": 0.034, "longest_run": "Our DFT code, RPBE single point (12 atoms, 54 k-points, spin-polarised): 9 s on 4 vCPUs (Intel Xeon)"}], "GGAs with dispersion forces": [{"method": "BEEF-vdW", "program": "VASP 6.6.1", "values": {"volume": 15.26, "a": 5.678}, "minus_measured": {"volume": 0.54, "a": 0.067}, "volume_above_measured_percent": 3.6}, {"method": "optB86b-vdW", "program": "VASP 6.6.1", "values": {"volume": 14.89, "a": 5.632}, "minus_measured": {"volume": 0.17, "a": 0.021}, "volume_above_measured_percent": 1.1}, {"method": "optB88-vdW", "program": "VASP 6.6.1", "values": {"volume": 15.23, "a": 5.675}, "minus_measured": {"volume": 0.51, "a": 0.064}, "volume_above_measured_percent": 3.5}, {"method": "PBE+D3", "program": "our DFT code", "values": {"volume": 14.61, "a": 5.597}, "minus_measured": {"volume": -0.11, "a": -0.014}, "volume_above_measured_percent": -0.8, "vCPU_hours": 0.039, "longest_run": "Our DFT code, PBE+D3 relaxation (12 atoms, 5×5×5 k-mesh, 5 steps): 14 s on 4 vCPUs (Intel Xeon)"}, {"method": "rev-vdW-DF2", "program": "VASP 6.6.1", "values": {"volume": 14.91, "a": 5.635}, "minus_measured": {"volume": 0.19, "a": 0.024}, "volume_above_measured_percent": 1.3}, {"method": "revPBE+D3", "program": "our DFT code", "values": {"volume": 14.4, "a": 5.57}, "minus_measured": {"volume": -0.32, "a": -0.041}, "volume_above_measured_percent": -2.2, "vCPU_hours": 0.034, "longest_run": "Our DFT code, revPBE+D3 relaxation (12 atoms, 5×5×5 k-mesh, 5 steps): 9 s on 4 vCPUs (AMD EPYC)"}, {"method": "rVV10", "program": "VASP 6.6.1", "values": {"volume": 15.58, "a": 5.719}, "minus_measured": {"volume": 0.86, "a": 0.108}, "volume_above_measured_percent": 5.9}, {"method": "vdW-DF-cx", "program": "VASP 6.6.1", "values": {"volume": 14.67, "a": 5.605}, "minus_measured": {"volume": -0.05, "a": -0.006}, "volume_above_measured_percent": -0.3}, {"method": "vdW-DF2", "program": "VASP 6.6.1", "values": {"volume": 16.65, "a": 5.846}, "minus_measured": {"volume": 1.93, "a": 0.235}, "volume_above_measured_percent": 13.1}, {"method": "vdW-DF3-opt2", "program": "VASP 6.6.1", "values": {"volume": 14.86, "a": 5.629}, "minus_measured": {"volume": 0.14, "a": 0.018}, "volume_above_measured_percent": 1.0}], "meta-GGAs": [{"method": "LAK", "program": "VASP 6.6.1", "values": {"volume": 15.69, "a": 5.731}, "minus_measured": {"volume": 0.97, "a": 0.12}, "volume_above_measured_percent": 6.6}, {"method": "MS2", "program": "VASP 6.6.1", "values": {"volume": 14.9, "a": 5.633}, "minus_measured": {"volume": 0.18, "a": 0.022}, "volume_above_measured_percent": 1.2}, {"method": "OFR2", "program": "VASP 6.6.1", "values": {"volume": 14.76, "a": 5.616}, "minus_measured": {"volume": 0.04, "a": 0.005}, "volume_above_measured_percent": 0.3}, {"method": "revTPSS", "program": "VASP 6.6.1", "values": {"volume": 14.8, "a": 5.621}, "minus_measured": {"volume": 0.08, "a": 0.01}, "volume_above_measured_percent": 0.5}, {"method": "r²SCAN", "program": "our DFT code", "values": {"volume": 14.89, "a": 5.632}, "minus_measured": {"volume": 0.17, "a": 0.021}, "volume_above_measured_percent": 1.1, "vCPU_hours": 0.054, "longest_run": "Our DFT code, r²SCAN single point (12 atoms, 54 k-points, spin-polarised): 12 s on 4 vCPUs (AMD EPYC)"}, {"method": "r²SCAN", "program": "VASP 6.6.1", "values": {"volume": 14.88, "a": 5.631}, "minus_measured": {"volume": 0.16, "a": 0.02}, "volume_above_measured_percent": 1.1}, {"method": "r²SCAN", "program": "ABINIT 10.8.3", "values": {"volume": 14.95, "a": 5.64}, "minus_measured": {"volume": 0.23, "a": 0.029}, "volume_above_measured_percent": 1.6}, {"method": "r²SCAN+D3", "program": "our DFT code", "values": {"volume": 14.69, "a": 5.608}, "minus_measured": {"volume": -0.03, "a": -0.003}, "volume_above_measured_percent": -0.2, "vCPU_hours": 0.073, "longest_run": "Our DFT code, r²SCAN+D3 single point (12 atoms, 54 k-points, spin-polarised): 19 s on 4 vCPUs (Intel Xeon)"}, {"method": "r²SCAN+D4", "program": "our DFT code", "values": {"volume": 14.75, "a": 5.615}, "minus_measured": {"volume": 0.03, "a": 0.004}, "volume_above_measured_percent": 0.2, "vCPU_hours": 0.069, "longest_run": "Our DFT code, r²SCAN+D4 relaxation (12 atoms, 5×5×5 k-mesh, 5 steps): 16 s on 4 vCPUs (AMD EPYC)"}, {"method": "r²SCAN+rVV10", "program": "our DFT code", "values": {"volume": 14.77, "a": 5.617}, "minus_measured": {"volume": 0.05, "a": 0.006}, "volume_above_measured_percent": 0.3, "vCPU_hours": 0.099, "longest_run": "Our DFT code, r²SCAN+rVV10 relaxation (12 atoms, 5×5×5 k-mesh, 5 steps): 30 s on 4 vCPUs (Intel Xeon)"}, {"method": "r²SCAN-L", "program": "VASP 6.6.1", "values": {"volume": 15.13, "a": 5.662}, "minus_measured": {"volume": 0.41, "a": 0.051}, "volume_above_measured_percent": 2.8}, {"method": "SCAN", "program": "VASP 6.6.1", "values": {"volume": 14.83, "a": 5.624}, "minus_measured": {"volume": 0.11, "a": 0.013}, "volume_above_measured_percent": 0.7}], "hybrid functionals": [{"method": "B3LYP", "program": "our DFT code", "values": {"volume": 15.5, "a": 5.708}, "minus_measured": {"volume": 0.78, "a": 0.097}, "volume_above_measured_percent": 5.3, "vCPU_hours": 1.4, "longest_run": "Our DFT code, B3LYP relaxation (12 atoms, 54 k-points, 5 steps): 2.0 min on 16 vCPUs (Intel Xeon)"}, {"method": "HSE06", "program": "our DFT code", "values": {"volume": 14.62, "a": 5.599}, "minus_measured": {"volume": -0.1, "a": -0.012}, "volume_above_measured_percent": -0.7, "vCPU_hours": 1.4, "longest_run": "Our DFT code, HSE06 single point with band energies (12 atoms, 5×5×5 k-mesh, bands at 2 k-points): 78 s on 16 vCPUs (Intel Xeon)"}, {"method": "HSE06", "program": "VASP 6.6.1", "values": {"volume": 14.59, "a": 5.594}, "minus_measured": {"volume": -0.13, "a": -0.017}, "volume_above_measured_percent": -0.9}, {"method": "HSE06+D3", "program": "our DFT code", "values": {"volume": 14.19, "a": 5.542}, "minus_measured": {"volume": -0.53, "a": -0.069}, "volume_above_measured_percent": -3.6, "vCPU_hours": 1.1, "longest_run": "Our DFT code, HSE06+D3 relaxation (12 atoms, 54 k-points, 5 steps): 60 s on 16 vCPUs (AMD EPYC)"}, {"method": "HSEsol", "program": "our DFT code", "values": {"volume": 14.3, "a": 5.557}, "minus_measured": {"volume": -0.42, "a": -0.054}, "volume_above_measured_percent": -2.8, "vCPU_hours": 1.4, "longest_run": "Our DFT code, HSEsol single point (12 atoms, 54 k-points, spin-polarised): 79 s on 16 vCPUs (AMD EPYC)"}, {"method": "PBE0", "program": "our DFT code", "values": {"volume": 14.64, "a": 5.601}, "minus_measured": {"volume": -0.08, "a": -0.01}, "volume_above_measured_percent": -0.5, "vCPU_hours": 1.3, "longest_run": "Our DFT code, PBE0 relaxation (12 atoms, 54 k-points, 5 steps): 2.0 min on 16 vCPUs (AMD EPYC)"}, {"method": "r²SCAN0", "program": "our DFT code", "values": {"volume": 14.63, "a": 5.6}, "minus_measured": {"volume": -0.09, "a": -0.011}, "volume_above_measured_percent": -0.6, "vCPU_hours": 1.2, "longest_run": "Our DFT code, r²SCAN0 single point (12 atoms, 54 k-points, spin-polarised): 76 s on 16 vCPUs (Intel Xeon)"}, {"method": "r²SCANh", "program": "our DFT code", "values": {"volume": 14.76, "a": 5.616}, "minus_measured": {"volume": 0.04, "a": 0.005}, "volume_above_measured_percent": 0.3, "vCPU_hours": 1.3, "longest_run": "Our DFT code, r²SCANh relaxation (12 atoms, 54 k-points, 5 steps): 68 s on 16 vCPUs (AMD EPYC)"}]}}